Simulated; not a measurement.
{"formula": "Eu3S4", "space_group": "I-43d", "property": "cell", "units": {"volume": "Å³ per atom", "a": "Å"}, "notes": ["The measured volume is a single paper's, mostly at room temperature, and other papers' can differ from it by 1 or 2%.", "A calculated cell leaves out zero-point and thermal expansion, unless its method names them.", "The starting structure is a measured one from the Crystallography Open Database, with 14 atoms in the primitive cell.", "Each ground state has the lowest of a few collinear magnetic orders, which needn't be the real crystal's.", "A method without structure_from relaxed the crystal itself. Its time sums all of its runs on this crystal, with any search of magnetic orders. A method with structure_from starts from that ground state, whose runs its time leaves out, and so does one with relaxed_again_from, which then relaxes the crystal by its own method. Runs on elements and free atoms, which many crystals share, are mostly left out too. Machines differ, so like runs' times can differ severalfold. K-points are counted before symmetry."], "notes_on_several_methods": [{"methods": ["LDA", "AM05", "BLYP", "PBE", "PBEsol", "revPBE", "RPBE", "BEEF-vdW", "optB86b-vdW", "optB88-vdW", "PBE+D3", "rev-vdW-DF2", "revPBE+D3", "rVV10", "vdW-DF-cx", "vdW-DF2", "vdW-DF3-opt2", "LAK", "r²SCAN", "r²SCAN+D3", "r²SCAN+D4", "r²SCAN+rVV10"], "note": "The ground state's runs didn't search the filling of the open d or f shell, so a state of lower energy, perhaps with a gap, may have been missed."}, {"methods": ["r²SCAN", "r²SCAN+D3", "r²SCAN+D4", "r²SCAN+rVV10"], "note": "r²SCAN can make the volume of a compound of divalent Eu 5% too small. It also binds trivalent Eu too weakly, by about 0.6 eV for each Eu atom beyond its usual error, in our test against measurement."}], "measured": [{"quantity": "volume", "value": 22.14, "conditions": "at an unlisted temperature", "source": "Palazzi and Jaulmes, Materials Research Bulletin 13, 1153, 1978; COD 1525042"}, {"quantity": "a", "value": 8.527, "conditions": "at an unlisted temperature", "source": "Palazzi and Jaulmes, Materials Research Bulletin 13, 1153, 1978; COD 1525042"}], "calculated": {"the local density approximation": [{"method": "LDA", "program": "our DFT code", "values": {"volume": 20.46, "a": 8.305}, "minus_measured": {"volume": -1.68, "a": -0.222}, "volume_above_measured_percent": -7.6, "magnetic_order": "ferromagnetic", "vCPU_hours": 1.3, "longest_run": "Our DFT code, LDA relaxation (28 atoms, 5×5×5 k-mesh, spin-polarised, 4 steps): 76 s on 16 vCPUs (AMD EPYC)"}], "GGAs": [{"method": "AM05", "program": "VASP 6.6.1", "values": {"volume": 21.3, "a": 8.417}, "minus_measured": {"volume": -0.84, "a": -0.11}, "volume_above_measured_percent": -3.8, "magnetic_order": "ferromagnetic"}, {"method": "BLYP", "program": "our DFT code", "values": {"volume": 24.17, "a": 8.779}, "minus_measured": {"volume": 2.03, "a": 0.252}, "volume_above_measured_percent": 9.1, "magnetic_order": "ferromagnetic", "vCPU_hours": 1.2, "longest_run": "Our DFT code, BLYP relaxation (14 atoms, 7×7×7 k-mesh, spin-polarised, 5 steps): 64 s on 16 vCPUs (Intel Xeon)"}, {"method": "PBE", "program": "VASP 6.6.1", "values": {"volume": 22.49, "a": 8.572}, "minus_measured": {"volume": 0.35, "a": 0.045}, "volume_above_measured_percent": 1.6, "magnetic_order": "ferromagnetic"}, {"method": "PBE", "program": "our DFT code", "values": {"volume": 22.48, "a": 8.569}, "minus_measured": {"volume": 0.34, "a": 0.042}, "volume_above_measured_percent": 1.5, "magnetic_order": "ferromagnetic", "vCPU_hours": 1.3, "longest_run": "Our DFT code, PBE single point (28 atoms, 128 k-points, spin-polarised): 51 s on 16 vCPUs (AMD EPYC)"}, {"method": "PBEsol", "program": "our DFT code", "notes": ["PBEsol puts Eu's filled 4f levels too high, which narrows the gap of a compound of divalent Eu or closes it, and its volume can be 10% too small."], "values": {"volume": 21.16, "a": 8.4}, "minus_measured": {"volume": -0.98, "a": -0.127}, "volume_above_measured_percent": -4.4, "magnetic_order": "ferromagnetic", "vCPU_hours": 1.9, "longest_run": "Our DFT code, PBEsol single point (28 atoms, 150 k-points, spin-polarised): 1.7 min on 16 vCPUs (AMD EPYC)"}, {"method": "PBEsol", "program": "VASP 6.6.1", "values": {"volume": 21.16, "a": 8.398}, "minus_measured": {"volume": -0.98, "a": -0.129}, "volume_above_measured_percent": -4.5, "magnetic_order": "ferromagnetic"}, {"method": "revPBE", "program": "our DFT code", "values": {"volume": 23.21, "a": 8.662}, "minus_measured": {"volume": 1.07, "a": 0.135}, "volume_above_measured_percent": 4.8, "magnetic_order": "ferromagnetic", "vCPU_hours": 1.3, "longest_run": "Our DFT code, revPBE relaxation (14 atoms, 7×7×7 k-mesh, spin-polarised, 4 steps): 49 s on 16 vCPUs (AMD EPYC)"}, {"method": "RPBE", "program": "our DFT code", "values": {"volume": 23.51, "a": 8.699}, "minus_measured": {"volume": 1.37, "a": 0.172}, "volume_above_measured_percent": 6.2, "magnetic_order": "ferromagnetic", "vCPU_hours": 1.1, "longest_run": "Our DFT code, RPBE single point (14 atoms, 7×7×7 k-mesh, spin-polarised): 46 s on 16 vCPUs (Intel Xeon)"}], "GGAs with dispersion forces": [{"method": "BEEF-vdW", "program": "VASP 6.6.1", "values": {"volume": 23.37, "a": 8.682}, "minus_measured": {"volume": 1.23, "a": 0.155}, "volume_above_measured_percent": 5.5, "magnetic_order": "ferromagnetic"}, {"method": "optB86b-vdW", "program": "VASP 6.6.1", "values": {"volume": 21.88, "a": 8.493}, "minus_measured": {"volume": -0.26, "a": -0.034}, "volume_above_measured_percent": -1.2, "magnetic_order": "ferromagnetic"}, {"method": "optB88-vdW", "program": "VASP 6.6.1", "values": {"volume": 22.4, "a": 8.559}, "minus_measured": {"volume": 0.26, "a": 0.032}, "volume_above_measured_percent": 1.1, "magnetic_order": "ferromagnetic"}, {"method": "PBE+D3", "program": "our DFT code", "values": {"volume": 21.53, "a": 8.448}, "minus_measured": {"volume": -0.61, "a": -0.079}, "volume_above_measured_percent": -2.8, "magnetic_order": "ferromagnetic", "vCPU_hours": 1.7, "longest_run": "Our DFT code, PBE+D3 relaxation (28 atoms, 5×5×5 k-mesh, spin-polarised, 4 steps): 88 s on 16 vCPUs (AMD EPYC)"}, {"method": "rev-vdW-DF2", "program": "VASP 6.6.1", "values": {"volume": 21.95, "a": 8.503}, "minus_measured": {"volume": -0.19, "a": -0.024}, "volume_above_measured_percent": -0.9, "magnetic_order": "ferromagnetic"}, {"method": "revPBE+D3", "program": "our DFT code", "values": {"volume": 21.32, "a": 8.42}, "minus_measured": {"volume": -0.82, "a": -0.107}, "volume_above_measured_percent": -3.7, "magnetic_order": "ferromagnetic", "vCPU_hours": 1.8, "longest_run": "Our DFT code, revPBE+D3 relaxation (28 atoms, 5×5×5 k-mesh, spin-polarised, 4 steps): 1.8 min on 16 vCPUs (Intel Xeon)"}, {"method": "rVV10", "program": "VASP 6.6.1", "values": {"volume": 22.77, "a": 8.607}, "minus_measured": {"volume": 0.63, "a": 0.08}, "volume_above_measured_percent": 2.8, "magnetic_order": "ferromagnetic"}, {"method": "vdW-DF-cx", "program": "VASP 6.6.1", "values": {"volume": 21.47, "a": 8.44}, "minus_measured": {"volume": -0.67, "a": -0.087}, "volume_above_measured_percent": -3.0, "magnetic_order": "ferromagnetic"}, {"method": "vdW-DF2", "program": "VASP 6.6.1", "values": {"volume": 24.65, "a": 8.838}, "minus_measured": {"volume": 2.51, "a": 0.311}, "volume_above_measured_percent": 11.3, "magnetic_order": "ferromagnetic"}, {"method": "vdW-DF3-opt2", "program": "VASP 6.6.1", "values": {"volume": 21.8, "a": 8.483}, "minus_measured": {"volume": -0.34, "a": -0.044}, "volume_above_measured_percent": -1.5, "magnetic_order": "ferromagnetic"}], "meta-GGAs": [{"method": "LAK", "program": "VASP 6.6.1", "values": {"volume": 23.58, "a": 8.708}, "minus_measured": {"volume": 1.44, "a": 0.181}, "volume_above_measured_percent": 6.5, "magnetic_order": "ferromagnetic"}, {"method": "r²SCAN", "program": "our DFT code", "values": {"volume": 22.53, "a": 8.576}, "minus_measured": {"volume": 0.39, "a": 0.049}, "volume_above_measured_percent": 1.7, "magnetic_order": "ferromagnetic", "vCPU_hours": 3.5, "longest_run": "Our DFT code, r²SCAN relaxation (28 atoms, 128 k-points, spin-polarised, 5 steps): 4.4 min on 16 vCPUs (AMD EPYC)"}, {"method": "r²SCAN", "program": "VASP 6.6.1", "values": {"volume": 22.57, "a": 8.582}, "minus_measured": {"volume": 0.43, "a": 0.055}, "volume_above_measured_percent": 1.9, "magnetic_order": "ferromagnetic"}, {"method": "r²SCAN+D3", "program": "our DFT code", "values": {"volume": 22.1, "a": 8.522}, "minus_measured": {"volume": -0.04, "a": -0.005}, "volume_above_measured_percent": -0.2, "magnetic_order": "ferromagnetic", "vCPU_hours": 3.4, "longest_run": "Our DFT code, r²SCAN+D3 single point (28 atoms, 128 k-points, spin-polarised): 2.6 min on 16 vCPUs (Intel Xeon)"}, {"method": "r²SCAN+D4", "program": "our DFT code", "values": {"volume": 22.27, "a": 8.544}, "minus_measured": {"volume": 0.13, "a": 0.017}, "volume_above_measured_percent": 0.6, "magnetic_order": "ferromagnetic", "vCPU_hours": 2.5, "longest_run": "Our DFT code, r²SCAN+D4 relaxation (28 atoms, 128 k-points, spin-polarised, 4 steps): 1.9 min on 16 vCPUs (Intel Xeon)"}, {"method": "r²SCAN+rVV10", "program": "our DFT code", "values": {"volume": 22.16, "a": 8.529}, "minus_measured": {"volume": 0.02, "a": 0.002}, "volume_above_measured_percent": 0.1, "magnetic_order": "ferromagnetic", "vCPU_hours": 3.0, "longest_run": "Our DFT code, r²SCAN+rVV10 relaxation (28 atoms, 128 k-points, spin-polarised, 4 steps): 2.3 min on 16 vCPUs (AMD EPYC)"}], "hybrid functionals": [{"method": "B3LYP", "program": "our DFT code", "values": {"volume": 24.95}, "minus_measured": {"volume": 2.81}, "volume_above_measured_percent": 12.7, "magnetic_order": "ferromagnetic", "vCPU_hours": 164, "longest_run": "Our DFT code, r²SCAN+U single point, with its SCF unconverged (28 atoms, 54 k-points, spin-polarised, light settings): 3.7 h on 16 vCPUs (AMD EPYC)", "notes_on_the_results": {"notes": ["Its relaxed structure has space group R-3c, to within 0.1 Å."]}}, {"method": "HSE06", "program": "our DFT code", "values": {"volume": 22.45, "a": 8.566}, "minus_measured": {"volume": 0.31, "a": 0.039}, "volume_above_measured_percent": 1.4, "magnetic_order": "ferromagnetic", "vCPU_hours": 679, "longest_run": "Our DFT code, HSE06 relaxation, unfinished (28 atoms, 16 k-points, spin-polarised): 10 h on 32 vCPUs (AMD EPYC)"}, {"method": "HSE06+D3", "program": "our DFT code", "values": {"volume": 21.26, "a": 8.412}, "minus_measured": {"volume": -0.88, "a": -0.115}, "volume_above_measured_percent": -4.0, "magnetic_order": "ferromagnetic", "vCPU_hours": 490, "longest_run": "Our DFT code, HSE06+D3 relaxation, unfinished (28 atoms, 16 k-points, spin-polarised): 10 h on 32 vCPUs (AMD EPYC)"}, {"method": "HSEsol", "program": "our DFT code", "values": {"volume": 21.62, "a": 8.46}, "minus_measured": {"volume": -0.52, "a": -0.067}, "volume_above_measured_percent": -2.3, "magnetic_order": "ferromagnetic", "vCPU_hours": 660, "longest_run": "Our DFT code, HSEsol relaxation, unfinished (28 atoms, 16 k-points, spin-polarised): 10 h on 32 vCPUs (AMD EPYC)"}, {"method": "PBE0", "program": "our DFT code", "values": {"volume": 22.44, "a": 8.565}, "minus_measured": {"volume": 0.3, "a": 0.038}, "volume_above_measured_percent": 1.3, "magnetic_order": "antiferromagnetic", "vCPU_hours": 200, "longest_run": "Our DFT code, r²SCAN+U single point, with its SCF unconverged (28 atoms, 54 k-points, spin-polarised, light settings): 3.7 h on 16 vCPUs (AMD EPYC)"}, {"method": "r²SCAN0", "program": "our DFT code", "values": {"volume": 22.51, "a": 8.573}, "minus_measured": {"volume": 0.37, "a": 0.046}, "volume_above_measured_percent": 1.6, "magnetic_order": "antiferromagnetic", "vCPU_hours": 189, "longest_run": "Our DFT code, r²SCAN+U single point, with its SCF unconverged (28 atoms, 54 k-points, spin-polarised, light settings): 3.7 h on 16 vCPUs (AMD EPYC)"}, {"method": "r²SCANh", "program": "our DFT code", "values": {"volume": 22.58, "a": 8.583}, "minus_measured": {"volume": 0.44, "a": 0.056}, "volume_above_measured_percent": 2.0, "magnetic_order": "ferromagnetic", "vCPU_hours": 147, "longest_run": "Our DFT code, r²SCAN+U single point, with its SCF unconverged (28 atoms, 54 k-points, spin-polarised, light settings): 3.7 h on 16 vCPUs (AMD EPYC)"}]}, "without_a_value": [{"methods": ["r²SCAN in ABINIT"], "why": "It gave no result. It was stopped before it finished."}, {"methods": ["SCAN in VASP"], "why": "Our set-up doesn't run it."}, {"methods": ["revTPSS in VASP"], "why": "Our set-up doesn't run it."}, {"methods": ["MS2 in VASP"], "why": "Our set-up doesn't run it."}, {"methods": ["r²SCAN-L in VASP"], "why": "Our set-up doesn't run it."}, {"methods": ["OFR2 in VASP"], "why": "Our set-up doesn't run it."}]}